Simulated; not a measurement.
{"formula": "LaCu2", "space_group": "P6/mmm", "property": "cell", "units": {"volume": "Å³ per atom", "a": "Å", "c": "Å"}, "notes": ["The measured volume is a single paper's, mostly at room temperature, and other papers' can differ from it by 1 or 2%.", "A calculated cell leaves out zero-point and thermal expansion, unless its method names them.", "The starting structure is a measured one from the Crystallography Open Database, with 3 atoms in the primitive cell.", "A method without structure_from relaxed the crystal itself. Its time sums all of its runs on this crystal, with any search of magnetic orders. A method with structure_from starts from that ground state, whose runs its time leaves out, and so does one with relaxed_again_from, which then relaxes the crystal by its own method. Runs on elements and free atoms, which many crystals share, are mostly left out too. Machines differ, so like runs' times can differ severalfold. K-points are counted before symmetry."], "measured": [{"quantity": "volume", "value": 20.81, "conditions": "at an unlisted temperature", "source": "Cirafici and Palenzona, Journal of the Less-Common Metals 53, 199, 1977; COD 1524225"}, {"quantity": "a", "value": 4.345, "conditions": "at an unlisted temperature", "source": "Cirafici and Palenzona, Journal of the Less-Common Metals 53, 199, 1977; COD 1524225"}, {"quantity": "c", "value": 3.819, "conditions": "at an unlisted temperature", "source": "Cirafici and Palenzona, Journal of the Less-Common Metals 53, 199, 1977; COD 1524225"}], "calculated": {"learned potentials": [{"method": "MACE-MPA-0 (a learned potential that was trained on PBE), at its own relaxed structure and not DFT's", "program": "UPET 0.3.1; MACE 0.3.16; ASE 3.30", "calculation": "a look by learned potentials", "values": {"volume": 21.1}, "minus_measured": {"volume": 0.29}, "vCPU_hours": 0.73, "longest_run": "The learned potentials MACE-MPA-0, PET-MAD, PET-OMat and PET-OMATPES, relaxation in each (45 atoms): 59 s on 4 vCPUs (AMD EPYC)", "time_is_shared_with": ["PET-MAD", "PET-OMATPES", "PET-OMat"]}, {"method": "PET-MAD (a learned potential that was trained on r²SCAN), at its own relaxed structure and not DFT's", "program": "UPET 0.3.1; MACE 0.3.16; ASE 3.30", "calculation": "a look by learned potentials", "values": {"volume": 20.39}, "minus_measured": {"volume": -0.42}, "vCPU_hours": 0.73, "longest_run": "The learned potentials MACE-MPA-0, PET-MAD, PET-OMat and PET-OMATPES, relaxation in each (45 atoms): 59 s on 4 vCPUs (AMD EPYC)", "time_is_shared_with": ["PET-OMATPES", "PET-OMat", "MACE-MPA-0"]}, {"method": "PET-OMat (a learned potential that was trained on PBE), at its own relaxed structure and not DFT's", "program": "UPET 0.3.1; MACE 0.3.16; ASE 3.30", "calculation": "a look by learned potentials", "values": {"volume": 20.71}, "minus_measured": {"volume": -0.1}, "vCPU_hours": 0.73, "longest_run": "The learned potentials MACE-MPA-0, PET-MAD, PET-OMat and PET-OMATPES, relaxation in each (45 atoms): 59 s on 4 vCPUs (AMD EPYC)", "time_is_shared_with": ["PET-MAD", "PET-OMATPES", "MACE-MPA-0"]}, {"method": "PET-OMATPES (a learned potential that was trained on r²SCAN), at its own relaxed structure and not DFT's", "program": "UPET 0.3.1; MACE 0.3.16; ASE 3.30", "calculation": "a look by learned potentials", "values": {"volume": 20.59}, "minus_measured": {"volume": -0.22}, "vCPU_hours": 0.73, "longest_run": "The learned potentials MACE-MPA-0, PET-MAD, PET-OMat and PET-OMATPES, relaxation in each (45 atoms): 59 s on 4 vCPUs (AMD EPYC)", "time_is_shared_with": ["PET-MAD", "PET-OMat", "MACE-MPA-0"]}], "the local density approximation": [{"method": "LDA", "program": "our DFT code", "values": {"volume": 19.11, "a": 4.212, "c": 3.732}, "minus_measured": {"volume": -1.7, "a": -0.133, "c": -0.087}, "volume_above_measured_percent": -8.2, "vCPU_hours": 0.28, "longest_run": "Our DFT code, LDA single point (6 atoms, 500 k-points, spin-polarised, light settings): 54 s on 4 vCPUs (Intel Xeon)"}], "GGAs": [{"method": "AM05", "program": "VASP 6.6.1", "values": {"volume": 19.9, "a": 4.278, "c": 3.767}, "minus_measured": {"volume": -0.91, "a": -0.067, "c": -0.052}, "volume_above_measured_percent": -4.4}, {"method": "BLYP", "program": "our DFT code", "values": {"volume": 22.27, "a": 4.401, "c": 3.984}, "minus_measured": {"volume": 1.46, "a": 0.056, "c": 0.165}, "volume_above_measured_percent": 7.0, "vCPU_hours": 0.22, "longest_run": "Our DFT code, BLYP relaxation (3 atoms, 3,825 k-points, 5 steps): 42 s on 4 vCPUs (Intel Xeon)"}, {"method": "PBE", "program": "VASP 6.6.1", "values": {"volume": 21.0, "a": 4.346, "c": 3.853}, "minus_measured": {"volume": 0.19, "a": 0.001, "c": 0.034}, "volume_above_measured_percent": 0.9}, {"method": "PBE", "program": "our DFT code", "values": {"volume": 20.99, "a": 4.343, "c": 3.855}, "minus_measured": {"volume": 0.18, "a": -0.002, "c": 0.036}, "volume_above_measured_percent": 0.8, "vCPU_hours": 0.23, "longest_run": "Our DFT code, PBE relaxation (3 atoms, 3,825 k-points, 5 steps): 65 s on 4 vCPUs (Intel Xeon)"}, {"method": "PBEsol", "program": "our DFT code", "values": {"volume": 19.81, "a": 4.268, "c": 3.768}, "minus_measured": {"volume": -1.0, "a": -0.077, "c": -0.051}, "volume_above_measured_percent": -4.8, "vCPU_hours": 0.25, "longest_run": "Our DFT code, PBEsol relaxation (3 atoms, 4,608 k-points, 4 steps): 62 s on 4 vCPUs (Intel Xeon)"}, {"method": "PBEsol", "program": "VASP 6.6.1", "values": {"volume": 19.84, "a": 4.27, "c": 3.769}, "minus_measured": {"volume": -0.97, "a": -0.075, "c": -0.05}, "volume_above_measured_percent": -4.7}, {"method": "revPBE", "program": "our DFT code", "values": {"volume": 21.55, "a": 4.38, "c": 3.891}, "minus_measured": {"volume": 0.74, "a": 0.035, "c": 0.072}, "volume_above_measured_percent": 3.6, "vCPU_hours": 0.24, "longest_run": "Our DFT code, revPBE relaxation (3 atoms, 3,825 k-points, 5 steps): 65 s on 4 vCPUs (Intel Xeon)"}, {"method": "RPBE", "program": "our DFT code", "values": {"volume": 21.78, "a": 4.395, "c": 3.905}, "minus_measured": {"volume": 0.97, "a": 0.05, "c": 0.086}, "volume_above_measured_percent": 4.6, "vCPU_hours": 0.22, "longest_run": "Our DFT code, RPBE relaxation (3 atoms, 3,825 k-points, 5 steps): 40 s on 4 vCPUs (Intel Xeon)"}], "GGAs with dispersion forces": [{"method": "BEEF-vdW", "program": "VASP 6.6.1", "values": {"volume": 21.5, "a": 4.404, "c": 3.84}, "minus_measured": {"volume": 0.69, "a": 0.059, "c": 0.021}, "volume_above_measured_percent": 3.3}, {"method": "optB86b-vdW", "program": "VASP 6.6.1", "values": {"volume": 20.36, "a": 4.309, "c": 3.798}, "minus_measured": {"volume": -0.45, "a": -0.036, "c": -0.021}, "volume_above_measured_percent": -2.2}, {"method": "optB88-vdW", "program": "VASP 6.6.1", "values": {"volume": 20.8, "a": 4.336, "c": 3.833}, "minus_measured": {"volume": -0.01, "a": -0.009, "c": 0.014}, "volume_above_measured_percent": 0.0}, {"method": "PBE+D3", "program": "our DFT code", "values": {"volume": 19.86, "a": 4.296, "c": 3.727}, "minus_measured": {"volume": -0.95, "a": -0.049, "c": -0.092}, "volume_above_measured_percent": -4.6, "vCPU_hours": 0.2, "longest_run": "Our DFT code, PBE+D3 relaxation (3 atoms, 4,608 k-points, 5 steps): 40 s on 4 vCPUs (Intel Xeon)"}, {"method": "rev-vdW-DF2", "program": "VASP 6.6.1", "values": {"volume": 20.49, "a": 4.315, "c": 3.812}, "minus_measured": {"volume": -0.32, "a": -0.03, "c": -0.007}, "volume_above_measured_percent": -1.5}, {"method": "revPBE+D3", "program": "our DFT code", "values": {"volume": 19.35, "a": 4.299, "c": 3.626}, "minus_measured": {"volume": -1.46, "a": -0.046, "c": -0.193}, "volume_above_measured_percent": -7.0, "vCPU_hours": 0.27, "longest_run": "Our DFT code, revPBE+D3 relaxation (3 atoms, 4,608 k-points, 6 steps): 76 s on 4 vCPUs (Intel Xeon)"}, {"method": "rVV10", "program": "VASP 6.6.1", "values": {"volume": 21.31, "a": 4.369, "c": 3.869}, "minus_measured": {"volume": 0.5, "a": 0.024, "c": 0.05}, "volume_above_measured_percent": 2.4}, {"method": "vdW-DF-cx", "program": "VASP 6.6.1", "values": {"volume": 19.99, "a": 4.289, "c": 3.764}, "minus_measured": {"volume": -0.82, "a": -0.056, "c": -0.055}, "volume_above_measured_percent": -4.0}, {"method": "vdW-DF2", "program": "VASP 6.6.1", "values": {"volume": 22.95, "a": 4.472, "c": 3.976}, "minus_measured": {"volume": 2.14, "a": 0.127, "c": 0.157}, "volume_above_measured_percent": 10.3}, {"method": "vdW-DF3-opt2", "program": "VASP 6.6.1", "values": {"volume": 20.38, "a": 4.308, "c": 3.804}, "minus_measured": {"volume": -0.43, "a": -0.037, "c": -0.015}, "volume_above_measured_percent": -2.1}], "meta-GGAs": [{"method": "LAK", "program": "VASP 6.6.1", "values": {"volume": 22.08, "a": 4.405, "c": 3.941}, "minus_measured": {"volume": 1.27, "a": 0.06, "c": 0.122}, "volume_above_measured_percent": 6.1}, {"method": "MS2", "program": "VASP 6.6.1", "values": {"volume": 20.08, "a": 4.273, "c": 3.81}, "minus_measured": {"volume": -0.73, "a": -0.072, "c": -0.009}, "volume_above_measured_percent": -3.5}, {"method": "revTPSS", "program": "VASP 6.6.1", "values": {"volume": 19.97, "a": 4.276, "c": 3.784}, "minus_measured": {"volume": -0.84, "a": -0.069, "c": -0.035}, "volume_above_measured_percent": -4.1}, {"method": "r²SCAN", "program": "our DFT code", "values": {"volume": 20.64, "a": 4.297, "c": 3.872}, "minus_measured": {"volume": -0.17, "a": -0.048, "c": 0.053}, "volume_above_measured_percent": -0.8, "vCPU_hours": 0.26, "longest_run": "Our DFT code, r²SCAN relaxation (3 atoms, 810 k-points, 5 steps): 33 s on 4 vCPUs (Intel Xeon)"}, {"method": "r²SCAN", "program": "VASP 6.6.1", "values": {"volume": 20.62, "a": 4.298, "c": 3.868}, "minus_measured": {"volume": -0.19, "a": -0.047, "c": 0.049}, "volume_above_measured_percent": -0.9}, {"method": "r²SCAN", "program": "ABINIT 10.8.3", "values": {"volume": 20.71, "a": 4.303, "c": 3.875}, "minus_measured": {"volume": -0.1, "a": -0.042, "c": 0.056}, "volume_above_measured_percent": -0.5}, {"method": "r²SCAN+D3", "program": "our DFT code", "values": {"volume": 20.12, "a": 4.279, "c": 3.806}, "minus_measured": {"volume": -0.69, "a": -0.066, "c": -0.013}, "volume_above_measured_percent": -3.4, "vCPU_hours": 0.3, "longest_run": "Our DFT code, r²SCAN+D3 single point (6 atoms, 288 k-points, spin-polarised, light settings): 39 s on 4 vCPUs (Intel Xeon)"}, {"method": "r²SCAN+D4", "program": "our DFT code", "values": {"volume": 20.35, "a": 4.287, "c": 3.836}, "minus_measured": {"volume": -0.46, "a": -0.058, "c": 0.017}, "volume_above_measured_percent": -2.2, "vCPU_hours": 0.3, "longest_run": "Our DFT code, r²SCAN+D4 single point (6 atoms, 384 k-points, spin-polarised, light settings): 42 s on 4 vCPUs (Intel Xeon)"}, {"method": "r²SCAN+rVV10", "program": "our DFT code", "values": {"volume": 20.28, "a": 4.283, "c": 3.831}, "minus_measured": {"volume": -0.53, "a": -0.062, "c": 0.012}, "volume_above_measured_percent": -2.6, "vCPU_hours": 0.44, "longest_run": "Our DFT code, r²SCAN+rVV10 single point (6 atoms, 384 k-points, spin-polarised, light settings): 86 s on 4 vCPUs (Intel Xeon)"}, {"method": "SCAN", "program": "VASP 6.6.1", "values": {"volume": 20.38, "a": 4.279, "c": 3.856}, "minus_measured": {"volume": -0.43, "a": -0.066, "c": 0.037}, "volume_above_measured_percent": -2.1}], "hybrid functionals": [{"method": "B3LYP", "program": "our DFT code", "values": {"volume": 22.11, "a": 4.411, "c": 3.936}, "minus_measured": {"volume": 1.3, "a": 0.066, "c": 0.117}, "volume_above_measured_percent": 6.2, "vCPU_hours": 0.64, "longest_run": "Our DFT code, B3LYP relaxation (3 atoms, 392 k-points, 5 steps): 83 s on 16 vCPUs (AMD EPYC)"}, {"method": "HSE06", "program": "our DFT code", "values": {"volume": 21.21, "a": 4.367, "c": 3.854}, "minus_measured": {"volume": 0.4, "a": 0.022, "c": 0.035}, "volume_above_measured_percent": 1.9, "vCPU_hours": 0.85, "longest_run": "Our DFT code, HSE06 relaxation (3 atoms, 392 k-points, 5 steps): 2.2 min on 16 vCPUs (AMD EPYC)"}, {"method": "HSE06+D3", "program": "our DFT code", "values": {"volume": 19.51, "a": 4.306, "c": 3.645}, "minus_measured": {"volume": -1.3, "a": -0.039, "c": -0.174}, "volume_above_measured_percent": -6.3, "vCPU_hours": 0.9, "longest_run": "Our DFT code, HSE06+D3 relaxation (3 atoms, 8×8×8 k-mesh, 6 steps): 1.7 min on 16 vCPUs (AMD EPYC)"}, {"method": "HSEsol", "program": "our DFT code", "values": {"volume": 20.36, "a": 4.309, "c": 3.799}, "minus_measured": {"volume": -0.45, "a": -0.036, "c": -0.02}, "volume_above_measured_percent": -2.2, "vCPU_hours": 1.1, "longest_run": "Our DFT code, HSEsol relaxation (3 atoms, 392 k-points, 5 steps): 3.2 min on 16 vCPUs (AMD EPYC)"}, {"method": "PBE0", "program": "our DFT code", "values": {"volume": 21.18, "a": 4.364, "c": 3.854}, "minus_measured": {"volume": 0.37, "a": 0.019, "c": 0.035}, "volume_above_measured_percent": 1.8, "vCPU_hours": 0.55, "longest_run": "Our DFT code, PBE0 relaxation (3 atoms, 392 k-points, 4 steps): 62 s on 16 vCPUs (AMD EPYC)"}, {"method": "r²SCAN0", "program": "our DFT code", "values": {"volume": 21.0, "a": 4.344, "c": 3.856}, "minus_measured": {"volume": 0.19, "a": -0.001, "c": 0.037}, "volume_above_measured_percent": 0.9, "vCPU_hours": 1.5, "longest_run": "Our DFT code, r²SCAN0 relaxation (3 atoms, 392 k-points, 4 steps): 4.7 min on 16 vCPUs (AMD EPYC)"}, {"method": "r²SCANh", "program": "our DFT code", "values": {"volume": 20.75, "a": 4.315, "c": 3.861}, "minus_measured": {"volume": -0.06, "a": -0.03, "c": 0.042}, "volume_above_measured_percent": -0.3, "vCPU_hours": 0.66, "longest_run": "Our DFT code, r²SCANh relaxation (3 atoms, 392 k-points, 4 steps): 88 s on 16 vCPUs (AMD EPYC)"}]}, "without_a_value": [{"methods": ["r²SCAN-L in VASP"], "why": "Our set-up doesn't run it."}, {"methods": ["OFR2 in VASP"], "why": "Our set-up doesn't run it."}]}